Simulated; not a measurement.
{"formula": "AgAlS2", "space_group": "I-42d", "property": "cell", "units": {"volume": "Å³ per atom", "a": "Å", "c": "Å"}, "notes": ["The measured volume is a single paper's, mostly at room temperature, and other papers' can differ from it by 1 or 2%.", "A calculated cell leaves out zero-point and thermal expansion, unless its method names them.", "The starting structure is a measured one from the Crystallography Open Database, with 8 atoms in the primitive cell.", "A method without structure_from relaxed the crystal itself. Its time sums all of its runs on this crystal, with any search of magnetic orders. A method with structure_from starts from that ground state, whose runs its time leaves out, and so does one with relaxed_again_from, which then relaxes the crystal by its own method. Runs on elements and free atoms, which many crystals share, are mostly left out too. Machines differ, so like runs' times can differ severalfold. K-points are counted before symmetry."], "measured": [{"quantity": "volume", "value": 20.8, "conditions": "at an unlisted temperature", "source": "Hahn et al., Zeitschrift für anorganische und allgemeine Chemie, 1953; COD 1509153"}, {"quantity": "a", "value": 5.695, "conditions": "at an unlisted temperature", "source": "Hahn et al., Zeitschrift für anorganische und allgemeine Chemie, 1953; COD 1509153"}, {"quantity": "c", "value": 10.26, "conditions": "at an unlisted temperature", "source": "Hahn et al., Zeitschrift für anorganische und allgemeine Chemie, 1953; COD 1509153"}], "calculated": {"the local density approximation": [{"method": "LDA", "program": "our DFT code", "values": {"volume": 20.06, "a": 5.553, "c": 10.409}, "minus_measured": {"volume": -0.74, "a": -0.142, "c": 0.149}, "volume_above_measured_percent": -3.6, "vCPU_hours": 0.034, "longest_run": "Our DFT code, LDA single point with band energies (8 atoms, 75 k-points, bands at 61 k-points): 8 s on 4 vCPUs (Intel Xeon)"}], "GGAs": [{"method": "AM05", "program": "VASP 6.6.1", "values": {"volume": 20.86, "a": 5.641, "c": 10.486}, "minus_measured": {"volume": 0.06, "a": -0.054, "c": 0.226}, "volume_above_measured_percent": 0.3}, {"method": "BLYP", "program": "our DFT code", "values": {"volume": 22.84, "a": 5.858, "c": 10.648}, "minus_measured": {"volume": 2.04, "a": 0.163, "c": 0.388}, "volume_above_measured_percent": 9.8, "vCPU_hours": 0.047, "longest_run": "Our DFT code, BLYP single point with band energies (8 atoms, 75 k-points, bands at 39 k-points): 10 s on 4 vCPUs (Intel Xeon)"}, {"method": "PBE", "program": "VASP 6.6.1", "values": {"volume": 21.67, "a": 5.746, "c": 10.501}, "minus_measured": {"volume": 0.87, "a": 0.051, "c": 0.241}, "volume_above_measured_percent": 4.2}, {"method": "PBE", "program": "our DFT code", "values": {"volume": 21.66, "a": 5.741, "c": 10.512}, "minus_measured": {"volume": 0.86, "a": 0.046, "c": 0.252}, "volume_above_measured_percent": 4.1, "vCPU_hours": 0.037, "longest_run": "Our DFT code, PBE relaxation (8 atoms, 75 k-points, 5 steps): 8 s on 4 vCPUs (Intel Xeon)"}, {"method": "PBEsol", "program": "our DFT code", "values": {"volume": 20.68, "a": 5.627, "c": 10.451}, "minus_measured": {"volume": -0.12, "a": -0.068, "c": 0.191}, "volume_above_measured_percent": -0.5, "vCPU_hours": 0.043, "longest_run": "Our DFT code, PBEsol single point with band energies (8 atoms, 75 k-points, bands at 61 k-points): 11 s on 4 vCPUs (Intel Xeon)"}, {"method": "PBEsol", "program": "VASP 6.6.1", "values": {"volume": 20.7, "a": 5.629, "c": 10.454}, "minus_measured": {"volume": -0.1, "a": -0.066, "c": 0.194}, "volume_above_measured_percent": -0.5}, {"method": "revPBE", "program": "our DFT code", "values": {"volume": 22.27, "a": 5.808, "c": 10.561}, "minus_measured": {"volume": 1.47, "a": 0.113, "c": 0.301}, "volume_above_measured_percent": 7.1, "vCPU_hours": 0.04, "longest_run": "Our DFT code, revPBE single point with band energies (8 atoms, 75 k-points, bands at 39 k-points): 9 s on 4 vCPUs (Intel Xeon)"}, {"method": "RPBE", "program": "our DFT code", "values": {"volume": 22.52, "a": 5.836, "c": 10.577}, "minus_measured": {"volume": 1.72, "a": 0.141, "c": 0.317}, "volume_above_measured_percent": 8.3, "vCPU_hours": 0.047, "longest_run": "Our DFT code, RPBE single point with band energies (8 atoms, 75 k-points, bands at 39 k-points): 9 s on 4 vCPUs (Intel Xeon)"}], "GGAs with dispersion forces": [{"method": "BEEF-vdW", "program": "VASP 6.6.1", "values": {"volume": 22.08, "a": 5.819, "c": 10.435}, "minus_measured": {"volume": 1.28, "a": 0.124, "c": 0.175}, "volume_above_measured_percent": 6.2}, {"method": "optB86b-vdW", "program": "VASP 6.6.1", "values": {"volume": 21.17, "a": 5.714, "c": 10.373}, "minus_measured": {"volume": 0.37, "a": 0.019, "c": 0.113}, "volume_above_measured_percent": 1.8}, {"method": "optB88-vdW", "program": "VASP 6.6.1", "values": {"volume": 21.5, "a": 5.749, "c": 10.407}, "minus_measured": {"volume": 0.7, "a": 0.054, "c": 0.147}, "volume_above_measured_percent": 3.4}, {"method": "PBE+D3", "program": "our DFT code", "values": {"volume": 20.82, "a": 5.679, "c": 10.33}, "minus_measured": {"volume": 0.02, "a": -0.016, "c": 0.07}, "volume_above_measured_percent": 0.1, "vCPU_hours": 0.038, "longest_run": "Our DFT code, PBE+D3 single point with band energies (8 atoms, 75 k-points, bands at 50 k-points): 9 s on 4 vCPUs (Intel Xeon)"}, {"method": "rev-vdW-DF2", "program": "VASP 6.6.1", "values": {"volume": 21.24, "a": 5.717, "c": 10.396}, "minus_measured": {"volume": 0.44, "a": 0.022, "c": 0.136}, "volume_above_measured_percent": 2.1}, {"method": "revPBE+D3", "program": "our DFT code", "values": {"volume": 20.53, "a": 5.688, "c": 10.154}, "minus_measured": {"volume": -0.27, "a": -0.007, "c": -0.106}, "volume_above_measured_percent": -1.3, "vCPU_hours": 0.04, "longest_run": "Our DFT code, revPBE+D3 single point with band energies (8 atoms, 75 k-points, bands at 50 k-points): 9 s on 4 vCPUs (Intel Xeon)"}, {"method": "rVV10", "program": "VASP 6.6.1", "values": {"volume": 21.8, "a": 5.776, "c": 10.453}, "minus_measured": {"volume": 1.0, "a": 0.081, "c": 0.193}, "volume_above_measured_percent": 4.8}, {"method": "vdW-DF-cx", "program": "VASP 6.6.1", "values": {"volume": 20.93, "a": 5.678, "c": 10.384}, "minus_measured": {"volume": 0.13, "a": -0.017, "c": 0.124}, "volume_above_measured_percent": 0.6}, {"method": "vdW-DF2", "program": "VASP 6.6.1", "values": {"volume": 23.16, "a": 5.931, "c": 10.537}, "minus_measured": {"volume": 2.36, "a": 0.236, "c": 0.277}, "volume_above_measured_percent": 11.4}, {"method": "vdW-DF3-opt2", "program": "VASP 6.6.1", "values": {"volume": 21.11, "a": 5.704, "c": 10.382}, "minus_measured": {"volume": 0.31, "a": 0.009, "c": 0.122}, "volume_above_measured_percent": 1.5}], "meta-GGAs": [{"method": "LAK", "program": "VASP 6.6.1", "values": {"volume": 22.14, "a": 5.85, "c": 10.35}, "minus_measured": {"volume": 1.34, "a": 0.155, "c": 0.09}, "volume_above_measured_percent": 6.4}, {"method": "MS2", "program": "VASP 6.6.1", "values": {"volume": 21.11, "a": 5.715, "c": 10.342}, "minus_measured": {"volume": 0.31, "a": 0.02, "c": 0.082}, "volume_above_measured_percent": 1.5}, {"method": "OFR2", "program": "VASP 6.6.1", "values": {"volume": 20.86, "a": 5.683, "c": 10.334}, "minus_measured": {"volume": 0.06, "a": -0.012, "c": 0.074}, "volume_above_measured_percent": 0.3}, {"method": "revTPSS", "program": "VASP 6.6.1", "values": {"volume": 21.25, "a": 5.739, "c": 10.321}, "minus_measured": {"volume": 0.45, "a": 0.044, "c": 0.061}, "volume_above_measured_percent": 2.2}, {"method": "r²SCAN", "program": "our DFT code", "values": {"volume": 21.24, "a": 5.732, "c": 10.34}, "minus_measured": {"volume": 0.44, "a": 0.037, "c": 0.08}, "volume_above_measured_percent": 2.1, "vCPU_hours": 0.029, "longest_run": "Our DFT code, r²SCAN single point (8 atoms, 75 k-points, spin-polarised): 6 s on 4 vCPUs (AMD EPYC)"}, {"method": "r²SCAN", "program": "VASP 6.6.1", "values": {"volume": 21.19, "a": 5.726, "c": 10.34}, "minus_measured": {"volume": 0.39, "a": 0.031, "c": 0.08}, "volume_above_measured_percent": 1.9}, {"method": "r²SCAN", "program": "ABINIT 10.8.3", "values": {"volume": 21.21, "a": 5.726, "c": 10.351}, "minus_measured": {"volume": 0.41, "a": 0.031, "c": 0.091}, "volume_above_measured_percent": 2.0}, {"method": "r²SCAN+D3", "program": "our DFT code", "values": {"volume": 20.89, "a": 5.702, "c": 10.277}, "minus_measured": {"volume": 0.09, "a": 0.007, "c": 0.017}, "volume_above_measured_percent": 0.4, "vCPU_hours": 0.05, "longest_run": "Our DFT code, r²SCAN+D3 single point (8 atoms, 245 k-points): 10 s on 4 vCPUs (Intel Xeon)"}, {"method": "r²SCAN+D4", "program": "our DFT code", "values": {"volume": 20.97, "a": 5.709, "c": 10.293}, "minus_measured": {"volume": 0.17, "a": 0.014, "c": 0.033}, "volume_above_measured_percent": 0.8, "vCPU_hours": 0.044, "longest_run": "Our DFT code, r²SCAN+D4 single point with band energies (8 atoms, 75 k-points, bands at 51 k-points): 12 s on 4 vCPUs (Intel Xeon)"}, {"method": "r²SCAN+rVV10", "program": "our DFT code", "values": {"volume": 20.96, "a": 5.709, "c": 10.289}, "minus_measured": {"volume": 0.16, "a": 0.014, "c": 0.029}, "volume_above_measured_percent": 0.8, "vCPU_hours": 0.048, "longest_run": "Our DFT code, r²SCAN+rVV10 single point with band energies (8 atoms, 75 k-points, bands at 51 k-points): 11 s on 4 vCPUs (Intel Xeon)"}, {"method": "r²SCAN-L", "program": "VASP 6.6.1", "values": {"volume": 21.28, "a": 5.753, "c": 10.289}, "minus_measured": {"volume": 0.48, "a": 0.058, "c": 0.029}, "volume_above_measured_percent": 2.3}, {"method": "SCAN", "program": "VASP 6.6.1", "values": {"volume": 21.04, "a": 5.703, "c": 10.351}, "minus_measured": {"volume": 0.24, "a": 0.008, "c": 0.091}, "volume_above_measured_percent": 1.2}], "hybrid functionals": [{"method": "B3LYP", "program": "our DFT code", "values": {"volume": 22.32, "a": 5.825, "c": 10.523}, "minus_measured": {"volume": 1.52, "a": 0.13, "c": 0.263}, "volume_above_measured_percent": 7.3, "vCPU_hours": 0.26, "longest_run": "Our DFT code, B3LYP relaxation (8 atoms, 32 k-points, 5 steps): 25 s on 16 vCPUs (Intel Xeon)"}, {"method": "HSE06", "program": "our DFT code", "values": {"volume": 21.42, "a": 5.744, "c": 10.388}, "minus_measured": {"volume": 0.62, "a": 0.049, "c": 0.128}, "volume_above_measured_percent": 3.0, "vCPU_hours": 0.22, "longest_run": "Our DFT code, HSE06 single point with band energies (8 atoms, 75 k-points, bands at 2 k-points): 21 s on 16 vCPUs (Intel Xeon)"}, {"method": "HSE06", "program": "VASP 6.6.1", "values": {"volume": 21.4, "a": 5.738, "c": 10.399}, "minus_measured": {"volume": 0.6, "a": 0.043, "c": 0.139}, "volume_above_measured_percent": 2.9}, {"method": "HSE06+D3", "program": "our DFT code", "values": {"volume": 20.52, "a": 5.669, "c": 10.213}, "minus_measured": {"volume": -0.28, "a": -0.026, "c": -0.047}, "volume_above_measured_percent": -1.4, "vCPU_hours": 0.38, "longest_run": "Our DFT code, HSE06 single point with band energies (8 atoms, 75 k-points, bands at 2 k-points): 43 s on 16 vCPUs (AMD EPYC)"}, {"method": "HSEsol", "program": "our DFT code", "values": {"volume": 20.71, "a": 5.658, "c": 10.354}, "minus_measured": {"volume": -0.09, "a": -0.037, "c": 0.094}, "volume_above_measured_percent": -0.4, "vCPU_hours": 0.41, "longest_run": "Our DFT code, HSEsol relaxation (8 atoms, 32 k-points, 5 steps): 61 s on 16 vCPUs (AMD EPYC)"}, {"method": "PBE0", "program": "our DFT code", "values": {"volume": 21.37, "a": 5.74, "c": 10.378}, "minus_measured": {"volume": 0.57, "a": 0.045, "c": 0.118}, "volume_above_measured_percent": 2.8, "vCPU_hours": 0.42, "longest_run": "Our DFT code, PBE0 relaxation (8 atoms, 32 k-points, 4 steps): 67 s on 16 vCPUs (Intel Xeon)"}, {"method": "r²SCAN0", "program": "our DFT code", "values": {"volume": 21.19, "a": 5.737, "c": 10.301}, "minus_measured": {"volume": 0.39, "a": 0.042, "c": 0.041}, "volume_above_measured_percent": 1.9, "vCPU_hours": 0.25, "longest_run": "Our DFT code, r²SCAN0 single point with band energies (8 atoms, 75 k-points, bands at 2 k-points): 28 s on 16 vCPUs (Intel Xeon)"}, {"method": "r²SCANh", "program": "our DFT code", "values": {"volume": 21.22, "a": 5.732, "c": 10.334}, "minus_measured": {"volume": 0.42, "a": 0.037, "c": 0.074}, "volume_above_measured_percent": 2.0, "vCPU_hours": 0.22, "longest_run": "Our DFT code, r²SCANh relaxation (8 atoms, 32 k-points, 3 steps): 25 s on 16 vCPUs (Intel Xeon)"}]}}